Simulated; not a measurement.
{"formula": "NaMnF3", "space_group": "Pnma", "property": "magnetic order and moments", "units": {}, "notes": ["A real order can be non-collinear, or repeat over a longer distance than any of the few arrangements that are calculated.", "A calculated order is given here only by its sort, so an antiferromagnetic one may have another pattern than the measured one.", "The measured volume is a single paper's, mostly at room temperature, and other papers' can differ from it by 1 or 2%.", "The starting structure is a measured one from the Crystallography Open Database, with 20 atoms in the primitive cell.", "The ground states with a U are in r²SCAN+U (U = 1.7 eV on Mn) and PBE+U (U = 3.9 eV on Mn).", "Each ground state has the lowest of a few collinear magnetic orders, which needn't be the real crystal's.", "A method without structure_from relaxed the crystal itself. Its time sums all of its runs on this crystal, with any search of magnetic orders. A method with structure_from starts from that ground state, whose runs its time leaves out, and so does one with relaxed_again_from, which then relaxes the crystal by its own method. Runs on elements and free atoms, which many crystals share, are mostly left out too. Machines differ, so like runs' times can differ severalfold. K-points are counted before symmetry."], "measured": [{"quantity": "magnetic order", "value": "antiferromagnetic", "conditions": "in a G-type pattern, at low temperature", "source": "quoted by Kc et al., arXiv:1611.00845, 2016"}], "calculated": {"the local density approximation": [{"method": "LDA, among collinear orders", "program": "our DFT code", "values": {"magnetic order": "antiferromagnetic"}, "volume_above_measured_percent": -8.1, "vCPU_hours": 1.0, "longest_run": "Our DFT code, LDA single point (40 atoms, 36 k-points, spin-polarised, light settings): 57 s on 4 vCPUs (Intel Xeon)"}], "GGAs": [{"method": "AM05, among collinear orders", "program": "VASP 6.6.1", "values": {"magnetic order": "antiferromagnetic"}, "volume_above_measured_percent": 0.7}, {"method": "BLYP, among collinear orders", "program": "our DFT code", "values": {"magnetic order": "antiferromagnetic"}, "volume_above_measured_percent": 5.2, "vCPU_hours": 0.75, "longest_run": "Our DFT code, BLYP single point (20 atoms, 150 k-points, spin-polarised): 38 s on 4 vCPUs (Intel Xeon)"}, {"method": "PBE, among collinear orders", "program": "our DFT code", "values": {"magnetic order": "antiferromagnetic"}, "volume_above_measured_percent": 3.2, "vCPU_hours": 0.57, "longest_run": "Our DFT code, PBE single point (40 atoms, 12 k-points, spin-polarised, light settings): 24 s on 4 vCPUs (Intel Xeon)"}, {"method": "PBEsol, among collinear orders", "program": "our DFT code", "values": {"magnetic order": "antiferromagnetic"}, "volume_above_measured_percent": -1.7, "vCPU_hours": 0.65, "longest_run": "Our DFT code, PBEsol single point (40 atoms, 12 k-points, spin-polarised, light settings): 38 s on 4 vCPUs (Intel Xeon)"}, {"method": "revPBE, among collinear orders", "program": "our DFT code", "values": {"magnetic order": "antiferromagnetic"}, "volume_above_measured_percent": 8.9, "vCPU_hours": 0.75, "longest_run": "Our DFT code, revPBE single point with band energies (20 atoms, 150 k-points, bands at 98 k-points, spin-polarised): 37 s on 16 vCPUs (Intel Xeon)"}, {"method": "RPBE, among collinear orders", "program": "our DFT code", "values": {"magnetic order": "antiferromagnetic"}, "volume_above_measured_percent": 10.0, "vCPU_hours": 0.86, "longest_run": "Our DFT code, RPBE single point with band energies (20 atoms, 150 k-points, bands at 10 k-points, spin-polarised): 40 s on 16 vCPUs (Intel Xeon)"}], "GGAs with dispersion forces": [{"method": "BEEF-vdW, among collinear orders", "program": "VASP 6.6.1", "values": {"magnetic order": "antiferromagnetic"}, "volume_above_measured_percent": 6.2}, {"method": "optB86b-vdW, among collinear orders", "program": "VASP 6.6.1", "values": {"magnetic order": "antiferromagnetic"}, "volume_above_measured_percent": -0.4}, {"method": "optB88-vdW, among collinear orders", "program": "VASP 6.6.1", "values": {"magnetic order": "antiferromagnetic"}, "volume_above_measured_percent": -0.4}, {"method": "PBE+D3, among collinear orders", "program": "our DFT code", "values": {"magnetic order": "antiferromagnetic"}, "volume_above_measured_percent": 0.7, "vCPU_hours": 0.75, "longest_run": "Our DFT code, PBE+D3 single point (40 atoms, 16 k-points, spin-polarised, light settings): 36 s on 4 vCPUs (Intel Xeon)"}, {"method": "rev-vdW-DF2, among collinear orders", "program": "VASP 6.6.1", "values": {"magnetic order": "antiferromagnetic"}, "volume_above_measured_percent": 0.0}, {"method": "revPBE+D3, among collinear orders", "program": "our DFT code", "values": {"magnetic order": "antiferromagnetic"}, "volume_above_measured_percent": 3.4, "vCPU_hours": 0.75, "longest_run": "Our DFT code, revPBE+D3 single point (40 atoms, 16 k-points, spin-polarised, light settings): 41 s on 4 vCPUs (Intel Xeon)"}, {"method": "rVV10, among collinear orders", "program": "VASP 6.6.1", "values": {"magnetic order": "antiferromagnetic"}, "volume_above_measured_percent": 0.3}, {"method": "vdW-DF-cx, among collinear orders", "program": "VASP 6.6.1", "values": {"magnetic order": "antiferromagnetic"}, "volume_above_measured_percent": 0.6}, {"method": "vdW-DF2, among collinear orders", "program": "VASP 6.6.1", "values": {"magnetic order": "antiferromagnetic"}, "volume_above_measured_percent": 4.1}, {"method": "vdW-DF3-opt2, among collinear orders", "program": "VASP 6.6.1", "values": {"magnetic order": "antiferromagnetic"}, "volume_above_measured_percent": -1.1}], "meta-GGAs": [{"method": "LAK, among collinear orders", "program": "VASP 6.6.1", "values": {"magnetic order": "antiferromagnetic"}, "volume_above_measured_percent": -2.1}, {"method": "MS2, among collinear orders", "program": "VASP 6.6.1", "values": {"magnetic order": "antiferromagnetic"}, "volume_above_measured_percent": -1.2}, {"method": "OFR2, among collinear orders", "program": "VASP 6.6.1", "values": {"magnetic order": "antiferromagnetic"}, "volume_above_measured_percent": -3.3}, {"method": "revTPSS, among collinear orders", "program": "VASP 6.6.1", "values": {"magnetic order": "antiferromagnetic"}, "volume_above_measured_percent": 1.0}, {"method": "r²SCAN+D3, among collinear orders", "program": "our DFT code", "values": {"magnetic order": "antiferromagnetic"}, "volume_above_measured_percent": -2.7, "vCPU_hours": 0.71, "longest_run": "Our DFT code, r²SCAN+D3 single point (20 atoms, 36 k-points, spin-polarised): 37 s on 4 vCPUs (Intel Xeon)"}, {"method": "r²SCAN+D4, among collinear orders", "program": "our DFT code", "values": {"magnetic order": "antiferromagnetic"}, "volume_above_measured_percent": -2.2, "vCPU_hours": 0.74, "longest_run": "Our DFT code, r²SCAN+D4 single point (40 atoms, 12 k-points, spin-polarised, light settings): 39 s on 4 vCPUs (Intel Xeon)"}, {"method": "r²SCAN+rVV10, among collinear orders", "program": "our DFT code", "values": {"magnetic order": "antiferromagnetic"}, "volume_above_measured_percent": -3.1, "vCPU_hours": 0.9, "longest_run": "Our DFT code, r²SCAN+rVV10 single point (20 atoms, 150 k-points, spin-polarised): 22 s on 16 vCPUs (AMD EPYC)"}, {"method": "r²SCAN, among collinear orders", "program": "our DFT code", "values": {"magnetic order": "antiferromagnetic"}, "volume_above_measured_percent": -1.6, "vCPU_hours": 0.69, "longest_run": "Our DFT code, r²SCAN single point (40 atoms, 12 k-points, spin-polarised, light settings): 36 s on 4 vCPUs (Intel Xeon)"}, {"method": "r²SCAN, among collinear orders", "program": "VASP 6.6.1", "values": {"magnetic order": "antiferromagnetic"}, "volume_above_measured_percent": -2.0}, {"method": "SCAN, among collinear orders", "program": "VASP 6.6.1", "values": {"magnetic order": "antiferromagnetic"}, "volume_above_measured_percent": -3.2}], "functionals with a Hubbard U": [{"method": "PBE+U, among collinear orders", "program": "our DFT code", "values": {"magnetic order": "antiferromagnetic"}, "volume_above_measured_percent": 5.2, "vCPU_hours": 0.73, "longest_run": "Our DFT code, PBE+U single point (20 atoms, 150 k-points, spin-polarised): 41 s on 4 vCPUs (Intel Xeon)"}, {"method": "r²SCAN+U, among collinear orders", "program": "our DFT code", "values": {"magnetic order": "antiferromagnetic"}, "volume_above_measured_percent": -1.0, "vCPU_hours": 0.82, "longest_run": "Our DFT code, r²SCAN+U single point (40 atoms, 12 k-points, spin-polarised, light settings): 40 s on 4 vCPUs (Intel Xeon)"}], "hybrid functionals": [{"method": "B3LYP, among a few collinear orders from r²SCAN's search", "program": "our DFT code", "values": {"magnetic order": "antiferromagnetic"}, "volume_above_measured_percent": 1.9, "vCPU_hours": 2.6, "longest_run": "Our DFT code, B3LYP relaxation (20 atoms, 18 k-points, spin-polarised, 5 steps): 72 s on 16 vCPUs (Intel Xeon)"}, {"method": "HSE06+D3, among a few collinear orders from r²SCAN's search", "program": "our DFT code", "values": {"magnetic order": "antiferromagnetic"}, "volume_above_measured_percent": -2.3, "vCPU_hours": 3.0, "longest_run": "Our DFT code, HSE06 single point with band energies (20 atoms, 24 k-points, bands at 2 k-points, spin-polarised): 96 s on 16 vCPUs (Intel Xeon)"}, {"method": "HSE06, among a few collinear orders from r²SCAN's search", "program": "our DFT code", "values": {"magnetic order": "antiferromagnetic"}, "volume_above_measured_percent": 0.6, "vCPU_hours": 3.3, "longest_run": "Our DFT code, HSE06 single point (20 atoms, 18 k-points, spin-polarised): 3.3 min on 16 vCPUs (Intel Xeon)"}, {"method": "HSEsol, among a few collinear orders from r²SCAN's search", "program": "our DFT code", "values": {"magnetic order": "antiferromagnetic"}, "volume_above_measured_percent": -3.2, "vCPU_hours": 5.1, "longest_run": "Our DFT code, HSEsol relaxation (20 atoms, 18 k-points, spin-polarised, 4 steps): 4.1 min on 16 vCPUs (AMD EPYC)"}, {"method": "PBE0, among a few collinear orders from r²SCAN's search", "program": "our DFT code", "values": {"magnetic order": "antiferromagnetic"}, "volume_above_measured_percent": 0.4, "vCPU_hours": 2.7, "longest_run": "Our DFT code, PBE0 single point (20 atoms, 18 k-points, spin-polarised): 1.9 min on 16 vCPUs (Intel Xeon)"}, {"method": "r²SCAN0, among a few collinear orders from r²SCAN's search", "program": "our DFT code", "values": {"magnetic order": "antiferromagnetic"}, "volume_above_measured_percent": -3.1, "vCPU_hours": 2.7, "longest_run": "Our DFT code, r²SCAN0 single point (20 atoms, 18 k-points, spin-polarised): 85 s on 16 vCPUs (Intel Xeon)"}, {"method": "r²SCANh, among a few collinear orders from r²SCAN's search", "program": "our DFT code", "values": {"magnetic order": "antiferromagnetic"}, "volume_above_measured_percent": -2.4, "vCPU_hours": 2.1, "longest_run": "Our DFT code, r²SCANh single point (20 atoms, 18 k-points, spin-polarised): 63 s on 16 vCPUs (AMD EPYC)"}]}}